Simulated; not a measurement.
{"formula": "Cs", "space_group": "Im-3m", "property": "heat capacity and entropy", "units": {"heat capacity": "J/(K·mol of atoms)", "standard entropy": "J/(K·mol of atoms)"}, "notes": ["A measured heat capacity is at constant pressure, and so tends to lie above one at constant volume. It also includes any share of the spins and of the conduction electrons.", "A measured entropy includes any share of the spins and of the conduction electrons, and what expansion adds, which a value at a fixed volume leaves out.", "The starting structure is a measured one from the Crystallography Open Database, with 1 atom in the primitive cell.", "A method without structure_from relaxed the crystal itself. Its time sums all of its runs on this crystal, with any search of magnetic orders. A method with structure_from starts from that ground state, whose runs its time leaves out, and so does one with relaxed_again_from, which then relaxes the crystal by its own method. Runs on elements and free atoms, which many crystals share, are mostly left out too. Machines differ, so like runs' times can differ severalfold. K-points are counted before symmetry."], "measured": [{"quantity": "heat capacity", "value": 32.2, "conditions": "at 298 K, from a thermochemical table", "source": "quoted by the CRC Handbook of Chemistry and Physics, 2000"}, {"quantity": "standard entropy", "value": 85.2, "conditions": "at 298 K, from a thermochemical table", "source": "quoted by the CRC Handbook of Chemistry and Physics, 2000"}], "calculated": {"GGAs": [{"method": "PBEsol, quasi-harmonic to first order, at constant pressure, with the electrons' part, if any, at 300 K, on the crystal relaxed again in that", "program": "The DFT code; the learned potential PET-OMAD; the learned potential PET-MAD; the learned potential PET-OMat", "relaxed_again_from": "r²SCAN", "calculation": "quasi-harmonic phonons", "qualified_as": {"heat capacity": "relaxed again to a volume 12% smaller than its ground state's"}, "notes": ["Learned potentials only chose its wavevectors and screened its stability."], "caution": "Some of these results are doubtful; see the notes after them.", "values": {"heat capacity": 27.9}, "minus_measured": {"heat capacity": -4.3}, "vCPU_hours": 1.8, "longest_run": "PBEsol single point (8 atoms, 48 k-points): 80 s on 4 vCPUs (Intel Xeon)", "notes_on_the_results": {"notes": ["The crystal is stable throughout the zone in the learned potential PET-MAD, on a structure that the potential relaxed and DFT didn't. But in the learned potentials PET-OMAD and PET-OMat, which relax the structure in place of DFT, the crystal gives way to a deformation that keeps its symmetry in PET-OMAD, and has an imaginary mode of 61i cm⁻¹ at rest or under a slight strain in PET-OMat.", "In PBEsol the crystal relaxed again to a volume 12% smaller than its ground state's. So a difference from a value for the ground state's structure may be partly the structure's."]}}], "meta-GGAs": [{"method": "r²SCAN, quasi-harmonic to first order, at constant pressure, with the electrons' part, if any, at 300 K", "program": "The DFT code; the learned potential PET-OMAD; the learned potential PET-MAD; the learned potential PET-OMat", "structure_from": "r²SCAN", "calculation": "quasi-harmonic phonons", "notes": ["Learned potentials only chose its wavevectors and screened its stability."], "values": {"heat capacity": 27.3}, "minus_measured": {"heat capacity": -4.9}, "vCPU_hours": 2.7, "longest_run": "r²SCAN single point (8 atoms, 36 k-points): 1.9 min on 4 vCPUs (Intel Xeon)", "notes_on_the_results": {"notes": ["The crystal is stable throughout the zone in the learned potential PET-MAD, on a structure that the potential relaxed and DFT didn't. But in the learned potentials PET-OMAD and PET-OMat, which relax the structure in place of DFT, the crystal gives way to a deformation that keeps its symmetry in PET-OMAD, and has an imaginary mode of 61i cm⁻¹ at rest or under a slight strain in PET-OMat."]}}]}, "without_a_value": [{"methods": ["quasi-harmonic phonons in a learned potential (potential: PET-MAD), on r²SCAN"], "why": "It ran, and gave no value of this that we count. Its report says: The expansion isn't settled, since some modes change so steeply with strain that the approximation fails by 300 K, as it does near a soft mode or in a very anharmonic crystal."}, {"methods": ["quasi-harmonic phonons in a learned potential (potential: PET-OMAD), on r²SCAN"], "why": "It ran, and gave no value of this that we count. Its report says: Thermal expansion, quasi-harmonic to first order, in the learned potential PET-OMAD, which learned PBEsol: not settled, since on a structure that the potential relaxed and DFT didn't, a deformation that keeps the crystal's symmetry lowers its energy, or costs next to nothing, at rest or under a slight strain."}, {"methods": ["quasi-harmonic phonons in a learned potential (potential: PET-OMat), on r²SCAN"], "why": "It ran, and gave no value of this that we count. Its report says: Thermal expansion, quasi-harmonic to first order, in the learned potential PET-OMat, which learned PBE: not settled, since on a structure that the potential relaxed and DFT didn't, the crystal's phonons, averaged over its pulls and pushes, have an imaginary mode of 61i cm⁻¹ at q = (0.50, 0.50, 0.03). It may be unstable, or turn so under a slight strain, but a potential can also invent such a mode."}]}